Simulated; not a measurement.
{"formula": "Fe2B", "space_group": "I4/mcm", "property": "magnetic order and moments", "units": {"net spin moment": "μB per formula unit"}, "notes": ["A real order can be non-collinear, or repeat over a longer distance than any of the few arrangements that are calculated.", "A measured moment includes the orbital part, which a calculation without spin–orbit coupling leaves out.", "The measured volume is a single paper's, mostly at room temperature, and other papers' can differ from it by 1 or 2%.", "A ground state's magnetic order is among collinear orders.", "A ground state's net spin moment is of the spins alone.", "A hybrid's magnetic order is among a few collinear orders from r²SCAN's search.", "The starting structure is a measured one from the Crystallography Open Database, with 6 atoms in the primitive cell.", "Each ground state has the lowest of a few collinear magnetic orders, which needn't be the real crystal's.", "A method without structure_from relaxed the crystal itself. Its time sums all of its runs on this crystal, with any search of magnetic orders. A method with structure_from starts from that ground state, whose runs its time leaves out, and so does one with relaxed_again_from, which then relaxes the crystal by its own method. Runs on elements and free atoms, which many crystals share, are mostly left out too. Machines differ, so like runs' times can differ severalfold. K-points are counted before symmetry."], "measured": [{"quantity": "magnetic order", "value": "ferromagnetic", "conditions": "down to 2 K, by magnetometry, on a single crystal", "source": "Lamichhane et al., arXiv:2007.15113, 2020"}, {"quantity": "net moment", "value": 3.8, "conditions": "at a low temperature, by magnetometry, on a single crystal", "source": "Lamichhane et al., arXiv:2007.15113, 2020"}], "calculated": {"the local density approximation": [{"method": "LDA", "program": "our DFT code", "values": {"magnetic order": "ferromagnetic", "net spin moment": 2.5}, "minus_measured": {"net spin moment": -1.3}, "volume_above_measured_percent": -10.9, "vCPU_hours": 1.2, "longest_run": "Our DFT code, LDA single point (6 atoms, 9×9×9 k-mesh, spin-polarised, light settings): 49 s on 4 vCPUs (AMD EPYC)"}], "GGAs": [{"method": "AM05", "program": "VASP 6.6.1", "values": {"magnetic order": "ferromagnetic", "net spin moment": 3.17}, "minus_measured": {"net spin moment": -0.63}, "volume_above_measured_percent": -7.5}, {"method": "BLYP", "program": "our DFT code", "values": {"magnetic order": "ferromagnetic", "net spin moment": 3.79}, "minus_measured": {"net spin moment": -0.01}, "volume_above_measured_percent": 1.4, "vCPU_hours": 0.35, "longest_run": "Our DFT code, BLYP single point (12 atoms, 288 k-points, spin-polarised, light settings): 1.9 min on 4 vCPUs (AMD EPYC)"}, {"method": "PBE", "program": "VASP 6.6.1", "values": {"magnetic order": "ferromagnetic", "net spin moment": 3.67}, "minus_measured": {"net spin moment": -0.13}, "volume_above_measured_percent": -2.6}, {"method": "PBE", "program": "our DFT code", "values": {"magnetic order": "ferromagnetic", "net spin moment": 3.66}, "minus_measured": {"net spin moment": -0.14}, "volume_above_measured_percent": -2.8, "vCPU_hours": 0.42, "longest_run": "Our DFT code, PBE single point (6 atoms, 9×9×9 k-mesh, spin-polarised, light settings): 29 s on 4 vCPUs (Intel Xeon)"}, {"method": "PBEsol", "program": "our DFT code", "values": {"magnetic order": "ferromagnetic", "net spin moment": 3.25}, "minus_measured": {"net spin moment": -0.55}, "volume_above_measured_percent": -6.9, "vCPU_hours": 0.69, "longest_run": "Our DFT code, PBEsol single point (6 atoms, 9×9×9 k-mesh, spin-polarised, light settings): 56 s on 16 vCPUs (AMD EPYC)"}, {"method": "PBEsol", "program": "VASP 6.6.1", "values": {"magnetic order": "ferromagnetic", "net spin moment": 3.25}, "minus_measured": {"net spin moment": -0.55}, "volume_above_measured_percent": -6.8}, {"method": "revPBE", "program": "our DFT code", "values": {"magnetic order": "ferromagnetic", "net spin moment": 3.86}, "minus_measured": {"net spin moment": 0.06}, "volume_above_measured_percent": -0.7, "vCPU_hours": 0.43, "longest_run": "Our DFT code, revPBE single point (12 atoms, 288 k-points, spin-polarised, light settings): 2.4 min on 4 vCPUs (Intel Xeon)"}, {"method": "RPBE", "program": "our DFT code", "values": {"magnetic order": "ferromagnetic", "net spin moment": 3.93}, "minus_measured": {"net spin moment": 0.13}, "volume_above_measured_percent": 0.1, "vCPU_hours": 0.27, "longest_run": "Our DFT code, RPBE single point with band energies (6 atoms, 12×12×12 k-mesh, bands at 349 k-points, spin-polarised): 13 s on 4 vCPUs (AMD EPYC)"}], "GGAs with dispersion forces": [{"method": "BEEF-vdW", "program": "VASP 6.6.1", "values": {"magnetic order": "ferromagnetic", "net spin moment": 4.04}, "minus_measured": {"net spin moment": 0.24}, "volume_above_measured_percent": -0.8}, {"method": "optB86b-vdW", "program": "VASP 6.6.1", "values": {"magnetic order": "ferromagnetic", "net spin moment": 3.55}, "minus_measured": {"net spin moment": -0.25}, "volume_above_measured_percent": -4.4}, {"method": "optB88-vdW", "program": "VASP 6.6.1", "values": {"magnetic order": "ferromagnetic", "net spin moment": 3.61}, "minus_measured": {"net spin moment": -0.19}, "volume_above_measured_percent": -2.8}, {"method": "PBE+D3", "program": "our DFT code", "values": {"magnetic order": "ferromagnetic", "net spin moment": 3.47}, "minus_measured": {"net spin moment": -0.33}, "volume_above_measured_percent": -5.5, "vCPU_hours": 0.68, "longest_run": "Our DFT code, PBE+D3 single point (6 atoms, 9×9×9 k-mesh, spin-polarised, light settings): 65 s on 4 vCPUs (Intel Xeon)"}, {"method": "rev-vdW-DF2", "program": "VASP 6.6.1", "values": {"magnetic order": "ferromagnetic", "net spin moment": 3.51}, "minus_measured": {"net spin moment": -0.29}, "volume_above_measured_percent": -4.4}, {"method": "revPBE+D3", "program": "our DFT code", "values": {"magnetic order": "ferromagnetic", "net spin moment": 3.51}, "minus_measured": {"net spin moment": -0.29}, "volume_above_measured_percent": -6.1, "vCPU_hours": 0.53, "longest_run": "Our DFT code, revPBE+D3 single point (6 atoms, 9×9×9 k-mesh, spin-polarised, light settings): 47 s on 4 vCPUs (AMD EPYC)"}, {"method": "rVV10", "program": "VASP 6.6.1", "values": {"magnetic order": "ferromagnetic", "net spin moment": 3.5}, "minus_measured": {"net spin moment": -0.3}, "volume_above_measured_percent": -2.2}, {"method": "vdW-DF-cx", "program": "VASP 6.6.1", "values": {"magnetic order": "ferromagnetic", "net spin moment": 3.48}, "minus_measured": {"net spin moment": -0.32}, "volume_above_measured_percent": -5.4}, {"method": "vdW-DF2", "program": "VASP 6.6.1", "values": {"magnetic order": "ferromagnetic", "net spin moment": 3.77}, "minus_measured": {"net spin moment": -0.03}, "volume_above_measured_percent": 3.0}, {"method": "vdW-DF3-opt2", "program": "VASP 6.6.1", "values": {"magnetic order": "ferromagnetic", "net spin moment": 3.47}, "minus_measured": {"net spin moment": -0.33}, "volume_above_measured_percent": -4.8}], "meta-GGAs": [{"method": "LAK", "program": "VASP 6.6.1", "values": {"magnetic order": "ferromagnetic", "net spin moment": 5.06}, "minus_measured": {"net spin moment": 1.26}, "volume_above_measured_percent": 4.2}, {"method": "MS2", "program": "VASP 6.6.1", "notes": ["In our tests on magnetic metals, MS2's runs in VASP on one structure settled in states up to 0.17 eV per atom apart."], "values": {"magnetic order": "ferromagnetic", "net spin moment": 4.31}, "minus_measured": {"net spin moment": 0.51}, "volume_above_measured_percent": -3.1}, {"method": "revTPSS", "program": "VASP 6.6.1", "values": {"magnetic order": "ferromagnetic", "net spin moment": 3.81}, "minus_measured": {"net spin moment": 0.01}, "volume_above_measured_percent": -5.3}, {"method": "r²SCAN", "program": "our DFT code", "notes": ["In our tests r²SCAN made most magnetic metals' net moments too large, a few by over half. A weak moment can be several times too large, and even a large one may not be real."], "values": {"magnetic order": "ferromagnetic", "net spin moment": 4.64}, "minus_measured": {"net spin moment": 0.84}, "volume_above_measured_percent": -1.0, "vCPU_hours": 0.48, "H100_GPU_hours": 0.00097, "longest_run": "Our DFT code, r²SCAN single point (6 atoms, 12×12×12 k-mesh, spin-polarised): 33 s on 4 vCPUs (Intel Xeon)"}, {"method": "r²SCAN", "program": "VASP 6.6.1", "notes": ["In our tests r²SCAN made most magnetic metals' net moments too large, a few by over half. A weak moment can be several times too large, and even a large one may not be real."], "values": {"magnetic order": "ferromagnetic", "net spin moment": 4.66}, "minus_measured": {"net spin moment": 0.86}, "volume_above_measured_percent": -1.1}, {"method": "r²SCAN", "program": "ABINIT 10.8.3", "notes": ["In our tests r²SCAN made most magnetic metals' net moments too large, a few by over half. A weak moment can be several times too large, and even a large one may not be real."], "values": {"magnetic order": "ferromagnetic", "net spin moment": 4.67}, "minus_measured": {"net spin moment": 0.87}, "volume_above_measured_percent": -0.9}, {"method": "r²SCAN+D3", "program": "our DFT code", "notes": ["In our tests, without D3, r²SCAN made most magnetic metals' net moments too large, a few by over half. A weak moment can be several times too large, and even a large one may not be real."], "values": {"magnetic order": "ferromagnetic", "net spin moment": 4.59}, "minus_measured": {"net spin moment": 0.79}, "volume_above_measured_percent": -2.2, "vCPU_hours": 0.38, "longest_run": "Our DFT code, r²SCAN+D3 single point (6 atoms, 12×12×12 k-mesh, spin-polarised): 11 s on 4 vCPUs (AMD EPYC)"}, {"method": "r²SCAN+D4", "program": "our DFT code", "notes": ["In our tests, without D4, r²SCAN made most magnetic metals' net moments too large, a few by over half. A weak moment can be several times too large, and even a large one may not be real."], "values": {"magnetic order": "ferromagnetic", "net spin moment": 4.6}, "minus_measured": {"net spin moment": 0.8}, "volume_above_measured_percent": -2.0, "vCPU_hours": 0.39, "longest_run": "Our DFT code, r²SCAN+D4 single point (6 atoms, 12×12×12 k-mesh, spin-polarised): 16 s on 4 vCPUs (Intel Xeon)"}, {"method": "r²SCAN+rVV10", "program": "our DFT code", "notes": ["In our tests, without rVV10, r²SCAN made most magnetic metals' net moments too large, a few by over half. A weak moment can be several times too large, and even a large one may not be real."], "values": {"magnetic order": "ferromagnetic", "net spin moment": 4.61}, "minus_measured": {"net spin moment": 0.81}, "volume_above_measured_percent": -1.8, "vCPU_hours": 0.43, "longest_run": "Our DFT code, r²SCAN+rVV10 single point (24 atoms, 192 k-points, spin-polarised, light settings): 15 s on 16 vCPUs (AMD EPYC)"}], "hybrid functionals": [{"method": "B3LYP", "program": "our DFT code", "notes": ["In a magnetic alloy or element, B3LYP has several states of the d orbitals, and one of lower symmetry may lie below this one. In our tests in HSE06 one did in four of eight such metals, by 0.04 to 0.21 eV per atom. Opposed spins can themselves lower the symmetry and reach such a state, so the difference between the two orders may be off by as much."], "values": {"magnetic order": "ferromagnetic", "net spin moment": 4.93}, "minus_measured": {"net spin moment": 1.13}, "volume_above_measured_percent": 3.9, "vCPU_hours": 11, "H100_GPU_hours": 0.00097, "longest_run": "Our DFT code, B3LYP relaxation (12 atoms, 108 k-points, spin-polarised, 6 steps): 14 min on 16 vCPUs (AMD EPYC)"}, {"method": "HSE06", "program": "our DFT code", "notes": ["In a magnetic alloy or element, HSE06 has several states of the d orbitals, and one of lower symmetry may lie below this one. In our tests in HSE06 one did in four of eight such metals, by 0.04 to 0.21 eV per atom. Opposed spins can themselves lower the symmetry and reach such a state, so the difference between the two orders may be off by as much."], "values": {"magnetic order": "ferromagnetic", "net spin moment": 5.42}, "minus_measured": {"net spin moment": 1.62}, "volume_above_measured_percent": 3.4, "vCPU_hours": 5.7, "H100_GPU_hours": 0.00097, "longest_run": "Our DFT code, HSE06 relaxation (12 atoms, 108 k-points, spin-polarised, 6 steps): 7.3 min on 16 vCPUs (AMD EPYC)"}, {"method": "HSE06+D3", "program": "our DFT code", "notes": ["In a magnetic alloy or element, HSE06+D3 has several states of the d orbitals, and one of lower symmetry may lie below this one. In our tests in HSE06 one did in four of eight such metals, by 0.04 to 0.21 eV per atom. Opposed spins can themselves lower the symmetry and reach such a state, so the difference between the two orders may be off by as much."], "values": {"magnetic order": "ferromagnetic", "net spin moment": 4.98}, "minus_measured": {"net spin moment": 1.18}, "volume_above_measured_percent": -1.5, "vCPU_hours": 4.4, "longest_run": "Our DFT code, HSE06+D3 relaxation (12 atoms, 108 k-points, spin-polarised, 6 steps): 5.0 min on 16 vCPUs (AMD EPYC)"}, {"method": "HSEsol", "program": "our DFT code", "notes": ["In a magnetic alloy or element, HSEsol has several states of the d orbitals, and one of lower symmetry may lie below this one. In our tests in HSE06 one did in four of eight such metals, by 0.04 to 0.21 eV per atom. Opposed spins can themselves lower the symmetry and reach such a state, so the difference between the two orders may be off by as much."], "values": {"magnetic order": "ferromagnetic", "net spin moment": 5.07}, "minus_measured": {"net spin moment": 1.27}, "volume_above_measured_percent": -0.9, "vCPU_hours": 3.9, "H100_GPU_hours": 0.00097, "longest_run": "Our DFT code, HSEsol relaxation (12 atoms, 108 k-points, spin-polarised, 5 steps): 5.2 min on 16 vCPUs (AMD EPYC)"}, {"method": "PBE0", "program": "our DFT code", "notes": ["In a magnetic alloy or element, PBE0 has several states of the d orbitals, and one of lower symmetry may lie below this one. In our tests in HSE06 one did in four of eight such metals, by 0.04 to 0.21 eV per atom. Opposed spins can themselves lower the symmetry and reach such a state, so the difference between the two orders may be off by as much."], "values": {"magnetic order": "ferromagnetic", "net spin moment": 5.0}, "minus_measured": {"net spin moment": 1.2}, "volume_above_measured_percent": 1.3, "vCPU_hours": 9.9, "H100_GPU_hours": 0.00097, "longest_run": "Our DFT code, PBE0 relaxation (12 atoms, 108 k-points, spin-polarised, 6 steps): 13 min on 16 vCPUs (AMD EPYC)"}, {"method": "r²SCAN0", "program": "our DFT code", "notes": ["In a magnetic alloy or element, r²SCAN0 has several states of the d orbitals, and one of lower symmetry may lie below this one. In our tests in HSE06 one did in four of eight such metals, by 0.04 to 0.21 eV per atom. Opposed spins can themselves lower the symmetry and reach such a state, so the difference between the two orders may be off by as much."], "values": {"magnetic order": "ferromagnetic", "net spin moment": 5.81}, "minus_measured": {"net spin moment": 2.01}, "volume_above_measured_percent": 4.7, "vCPU_hours": 12, "H100_GPU_hours": 0.00097, "longest_run": "Our DFT code, r²SCAN0 relaxation (12 atoms, 108 k-points, spin-polarised, 6 steps): 16 min on 16 vCPUs (AMD EPYC)"}, {"method": "r²SCANh", "program": "our DFT code", "notes": ["In a magnetic alloy or element, r²SCANh has several states of the d orbitals, and one of lower symmetry may lie below this one. In our tests in HSE06 one did in four of eight such metals, by 0.04 to 0.21 eV per atom. Opposed spins can themselves lower the symmetry and reach such a state, so the difference between the two orders may be off by as much."], "values": {"magnetic order": "ferromagnetic", "net spin moment": 4.91}, "minus_measured": {"net spin moment": 1.11}, "volume_above_measured_percent": 0.1, "vCPU_hours": 5.9, "H100_GPU_hours": 0.00097, "longest_run": "Our DFT code, r²SCANh relaxation (12 atoms, 108 k-points, spin-polarised, 5 steps): 6.7 min on 16 vCPUs (Intel Xeon)"}]}, "without_a_value": [{"methods": ["PBE+U in our DFT code"], "why": "Our set-up doesn't run it: PBE+U's Hubbard U and elements' energies were fitted to oxides, and don't hold in an alloy."}, {"methods": ["SCAN in VASP"], "why": "Our set-up doesn't run it."}, {"methods": ["r²SCAN-L in VASP"], "why": "It gave no result. The electrons settled in another state when the bands were calculated."}, {"methods": ["OFR2 in VASP"], "why": "Our set-up doesn't run it."}]}